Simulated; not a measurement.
{"formula": "LaB6", "space_group": "Pm-3m", "property": "cell", "units": {"volume": "Å³ per atom", "a": "Å"}, "notes": ["The measured volume is a single paper's, mostly at room temperature, and other papers' can differ from it by 1 or 2%.", "A calculated cell leaves out zero-point and thermal expansion, unless its method names them.", "The starting structure is a measured one from the Crystallography Open Database, with 7 atoms in the primitive cell.", "A method without structure_from relaxed the crystal itself. Its time sums all of its runs on this crystal, with any search of magnetic orders. A method with structure_from starts from that ground state, whose runs its time leaves out, and so does one with relaxed_again_from, which then relaxes the crystal by its own method. Runs on elements and free atoms, which many crystals share, are mostly left out too. Machines differ, so like runs' times can differ severalfold. K-points are counted before symmetry."], "measured": [{"quantity": "volume", "value": 10.26, "conditions": "at an unlisted temperature", "source": "source paper unknown; COD 2104747"}, {"quantity": "a", "value": 4.157, "conditions": "at an unlisted temperature", "source": "source paper unknown; COD 2104747"}], "calculated": {"the local density approximation": [{"method": "LDA", "program": "our DFT code", "values": {"volume": 9.83, "a": 4.098}, "minus_measured": {"volume": -0.43, "a": -0.059}, "volume_above_measured_percent": -4.2, "vCPU_hours": 0.014, "longest_run": "Our DFT code, LDA relaxation (7 atoms, 9×9×9 k-mesh, 5 steps): 3 s on 4 vCPUs (AMD EPYC)"}], "GGAs": [{"method": "AM05", "program": "VASP 6.6.1", "values": {"volume": 10.05, "a": 4.128}, "minus_measured": {"volume": -0.21, "a": -0.029}, "volume_above_measured_percent": -2.0}, {"method": "BLYP", "program": "our DFT code", "values": {"volume": 10.49, "a": 4.187}, "minus_measured": {"volume": 0.23, "a": 0.03}, "volume_above_measured_percent": 2.2, "vCPU_hours": 0.018, "longest_run": "Our DFT code, BLYP relaxation (7 atoms, 500 k-points, 6 steps): 4 s on 4 vCPUs (AMD EPYC)"}, {"method": "PBE", "program": "VASP 6.6.1", "values": {"volume": 10.23, "a": 4.153}, "minus_measured": {"volume": -0.03, "a": -0.004}, "volume_above_measured_percent": -0.3}, {"method": "PBE", "program": "our DFT code", "values": {"volume": 10.25, "a": 4.155}, "minus_measured": {"volume": -0.01, "a": -0.002}, "volume_above_measured_percent": -0.1, "vCPU_hours": 0.016, "longest_run": "Our DFT code, PBE relaxation (7 atoms, 500 k-points, 5 steps): 5 s on 4 vCPUs (AMD EPYC)"}, {"method": "PBEsol", "program": "our DFT code", "values": {"volume": 10.06, "a": 4.13}, "minus_measured": {"volume": -0.2, "a": -0.027}, "volume_above_measured_percent": -1.9, "vCPU_hours": 0.017, "longest_run": "Our DFT code, PBEsol relaxation (7 atoms, 500 k-points, 5 steps): 5 s on 4 vCPUs (AMD EPYC)"}, {"method": "PBEsol", "program": "VASP 6.6.1", "values": {"volume": 10.06, "a": 4.13}, "minus_measured": {"volume": -0.2, "a": -0.027}, "volume_above_measured_percent": -2.0}, {"method": "revPBE", "program": "our DFT code", "values": {"volume": 10.4, "a": 4.175}, "minus_measured": {"volume": 0.14, "a": 0.018}, "volume_above_measured_percent": 1.3, "vCPU_hours": 0.014, "longest_run": "Our DFT code, revPBE relaxation (7 atoms, 500 k-points, 6 steps): 4 s on 4 vCPUs (AMD EPYC)"}, {"method": "RPBE", "program": "our DFT code", "values": {"volume": 10.44, "a": 4.181}, "minus_measured": {"volume": 0.18, "a": 0.024}, "volume_above_measured_percent": 1.8, "vCPU_hours": 0.017, "longest_run": "Our DFT code, RPBE relaxation (7 atoms, 500 k-points, 6 steps): 6 s on 4 vCPUs (AMD EPYC)"}, {"method": "PBEsol, at 300 K with vibrations, on the crystal relaxed again in that", "program": "Our DFT code; the learned potential PET-MAD; the learned potential PET-OMat", "relaxed_again_from": "r²SCAN", "calculation": "quasi-harmonic phonons", "notes": ["Learned potentials only chose its wavevectors and screened its stability."], "values": {"volume": 10.19}, "details": {"volume": "and 10.06 without them"}, "minus_measured": {"volume": -0.07}, "vCPU_hours": 0.33, "longest_run": "Our DFT code, PBEsol single point (28 atoms, 108 k-points): 7 s on 16 vCPUs (AMD EPYC)"}], "GGAs with dispersion forces": [{"method": "BEEF-vdW", "program": "VASP 6.6.1", "values": {"volume": 10.27, "a": 4.158}, "minus_measured": {"volume": 0.01, "a": 0.001}, "volume_above_measured_percent": 0.1}, {"method": "optB86b-vdW", "program": "VASP 6.6.1", "values": {"volume": 10.2, "a": 4.149}, "minus_measured": {"volume": -0.06, "a": -0.008}, "volume_above_measured_percent": -0.6}, {"method": "optB88-vdW", "program": "VASP 6.6.1", "values": {"volume": 10.25, "a": 4.155}, "minus_measured": {"volume": -0.01, "a": -0.002}, "volume_above_measured_percent": -0.1}, {"method": "PBE+D3", "program": "our DFT code", "values": {"volume": 10.02, "a": 4.123}, "minus_measured": {"volume": -0.24, "a": -0.034}, "volume_above_measured_percent": -2.4, "vCPU_hours": 0.012, "longest_run": "Our DFT code, PBE+D3 relaxation (7 atoms, 500 k-points, 5 steps): 3 s on 4 vCPUs (AMD EPYC)"}, {"method": "rev-vdW-DF2", "program": "VASP 6.6.1", "values": {"volume": 10.17, "a": 4.144}, "minus_measured": {"volume": -0.09, "a": -0.013}, "volume_above_measured_percent": -0.9}, {"method": "revPBE+D3", "program": "our DFT code", "values": {"volume": 9.96, "a": 4.115}, "minus_measured": {"volume": -0.3, "a": -0.042}, "volume_above_measured_percent": -3.0, "vCPU_hours": 0.018, "longest_run": "Our DFT code, revPBE+D3 relaxation (7 atoms, 500 k-points, 5 steps): 6 s on 4 vCPUs (AMD EPYC)"}, {"method": "rVV10", "program": "VASP 6.6.1", "values": {"volume": 10.31, "a": 4.164}, "minus_measured": {"volume": 0.05, "a": 0.007}, "volume_above_measured_percent": 0.5}, {"method": "vdW-DF-cx", "program": "VASP 6.6.1", "values": {"volume": 10.18, "a": 4.147}, "minus_measured": {"volume": -0.08, "a": -0.01}, "volume_above_measured_percent": -0.8}, {"method": "vdW-DF2", "program": "VASP 6.6.1", "values": {"volume": 10.54, "a": 4.195}, "minus_measured": {"volume": 0.28, "a": 0.038}, "volume_above_measured_percent": 2.7}, {"method": "vdW-DF3-opt2", "program": "VASP 6.6.1", "values": {"volume": 10.13, "a": 4.14}, "minus_measured": {"volume": -0.13, "a": -0.017}, "volume_above_measured_percent": -1.3}], "meta-GGAs": [{"method": "LAK", "program": "VASP 6.6.1", "values": {"volume": 10.36, "a": 4.17}, "minus_measured": {"volume": 0.1, "a": 0.013}, "volume_above_measured_percent": 1.0}, {"method": "MS2", "program": "VASP 6.6.1", "values": {"volume": 10.09, "a": 4.133}, "minus_measured": {"volume": -0.17, "a": -0.024}, "volume_above_measured_percent": -1.7}, {"method": "revTPSS", "program": "VASP 6.6.1", "values": {"volume": 10.1, "a": 4.135}, "minus_measured": {"volume": -0.16, "a": -0.022}, "volume_above_measured_percent": -1.6}, {"method": "r²SCAN", "program": "our DFT code", "values": {"volume": 10.23, "a": 4.153}, "minus_measured": {"volume": -0.03, "a": -0.004}, "volume_above_measured_percent": -0.3, "vCPU_hours": 0.022, "longest_run": "Our DFT code, r²SCAN relaxation (7 atoms, 500 k-points, 5 steps): 7 s on 4 vCPUs (AMD EPYC)"}, {"method": "r²SCAN", "program": "VASP 6.6.1", "values": {"volume": 10.23, "a": 4.152}, "minus_measured": {"volume": -0.03, "a": -0.005}, "volume_above_measured_percent": -0.4}, {"method": "r²SCAN", "program": "ABINIT 10.8.3", "values": {"volume": 10.26, "a": 4.156}, "minus_measured": {"volume": 0.0, "a": -0.001}, "volume_above_measured_percent": 0.0}, {"method": "r²SCAN+D3", "program": "our DFT code", "values": {"volume": 10.12, "a": 4.138}, "minus_measured": {"volume": -0.14, "a": -0.019}, "volume_above_measured_percent": -1.4, "vCPU_hours": 0.026, "longest_run": "Our DFT code, r²SCAN+D3 relaxation (7 atoms, 500 k-points, 5 steps): 8 s on 4 vCPUs (AMD EPYC)"}, {"method": "r²SCAN+D4", "program": "our DFT code", "values": {"volume": 10.14, "a": 4.14}, "minus_measured": {"volume": -0.12, "a": -0.017}, "volume_above_measured_percent": -1.2, "vCPU_hours": 0.026, "longest_run": "Our DFT code, r²SCAN+D4 relaxation (7 atoms, 500 k-points, 5 steps): 8 s on 4 vCPUs (AMD EPYC)"}, {"method": "r²SCAN+rVV10", "program": "our DFT code", "values": {"volume": 10.19, "a": 4.147}, "minus_measured": {"volume": -0.07, "a": -0.01}, "volume_above_measured_percent": -0.7, "vCPU_hours": 0.028, "longest_run": "Our DFT code, r²SCAN+rVV10 relaxation (7 atoms, 500 k-points, 5 steps): 7 s on 4 vCPUs (AMD EPYC)"}, {"method": "SCAN", "program": "VASP 6.6.1", "values": {"volume": 10.16, "a": 4.143}, "minus_measured": {"volume": -0.1, "a": -0.014}, "volume_above_measured_percent": -1.0}, {"method": "r²SCAN, at 300 K with vibrations", "program": "Our DFT code; the learned potential PET-MAD; the learned potential PET-OMat", "structure_from": "r²SCAN", "calculation": "quasi-harmonic phonons", "notes": ["Learned potentials only chose its wavevectors and screened its stability."], "values": {"volume": 10.36}, "details": {"volume": "and 10.23 without them"}, "minus_measured": {"volume": 0.1}, "vCPU_hours": 0.65, "longest_run": "Our DFT code, r²SCAN single point (28 atoms, 108 k-points): 41 s on 16 vCPUs (AMD EPYC)"}], "hybrid functionals": [{"method": "B3LYP", "program": "our DFT code", "values": {"volume": 10.32, "a": 4.164}, "minus_measured": {"volume": 0.06, "a": 0.007}, "volume_above_measured_percent": 0.5, "vCPU_hours": 0.22, "longest_run": "Our DFT code, B3LYP relaxation (7 atoms, 256 k-points, 5 steps): 44 s on 16 vCPUs (Intel Xeon)"}, {"method": "HSE06", "program": "our DFT code", "values": {"volume": 10.14, "a": 4.14}, "minus_measured": {"volume": -0.12, "a": -0.017}, "volume_above_measured_percent": -1.2, "vCPU_hours": 0.55, "longest_run": "Our DFT code, HSE06 relaxation (7 atoms, 256 k-points, 4 steps): 2.0 min on 16 vCPUs (Intel Xeon)"}, {"method": "HSE06", "program": "VASP 6.6.1", "values": {"volume": 10.11, "a": 4.137}, "minus_measured": {"volume": -0.15, "a": -0.02}, "volume_above_measured_percent": -1.4}, {"method": "HSE06+D3", "program": "our DFT code", "values": {"volume": 9.86, "a": 4.102}, "minus_measured": {"volume": -0.4, "a": -0.055}, "volume_above_measured_percent": -3.9, "vCPU_hours": 0.27, "longest_run": "Our DFT code, HSE06+D3 relaxation (7 atoms, 256 k-points, 5 steps): 55 s on 16 vCPUs (Intel Xeon)"}, {"method": "HSEsol", "program": "our DFT code", "values": {"volume": 10.02, "a": 4.123}, "minus_measured": {"volume": -0.24, "a": -0.034}, "volume_above_measured_percent": -2.4, "vCPU_hours": 0.17, "longest_run": "Our DFT code, HSEsol relaxation (7 atoms, 256 k-points, 5 steps): 33 s on 16 vCPUs (AMD EPYC)"}, {"method": "PBE0", "program": "our DFT code", "values": {"volume": 10.13, "a": 4.139}, "minus_measured": {"volume": -0.13, "a": -0.018}, "volume_above_measured_percent": -1.3, "vCPU_hours": 0.15, "longest_run": "Our DFT code, PBE0 relaxation (7 atoms, 256 k-points, 4 steps): 28 s on 16 vCPUs (AMD EPYC)"}, {"method": "r²SCAN0", "program": "our DFT code", "values": {"volume": 10.14, "a": 4.141}, "minus_measured": {"volume": -0.12, "a": -0.016}, "volume_above_measured_percent": -1.2, "vCPU_hours": 0.31, "longest_run": "Our DFT code, r²SCAN0 relaxation (7 atoms, 256 k-points, 4 steps): 64 s on 16 vCPUs (AMD EPYC)"}, {"method": "r²SCANh", "program": "our DFT code", "values": {"volume": 10.2, "a": 4.148}, "minus_measured": {"volume": -0.06, "a": -0.009}, "volume_above_measured_percent": -0.6, "vCPU_hours": 0.16, "longest_run": "Our DFT code, r²SCANh relaxation (7 atoms, 256 k-points, 4 steps): 30 s on 16 vCPUs (AMD EPYC)"}]}, "without_a_value": [{"methods": ["r²SCAN-L in VASP"], "why": "Our set-up doesn't run it."}, {"methods": ["OFR2 in VASP"], "why": "Our set-up doesn't run it."}, {"methods": ["AFQMC on the volume, on r²SCAN in our DFT code"], "why": "Our set-up doesn't run it: AFQMC isn't set up for La, for want of an atomic dataset with which its Hartree–Fock and RPA parts are known to be sound."}]}